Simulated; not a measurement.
{"formula": "AlN", "space_group": "P6_3mc", "property": "heat capacity and entropy", "units": {"heat capacity": "J/(K·mol of atoms)", "standard entropy": "J/(K·mol of atoms)"}, "notes": ["A measured heat capacity is at constant pressure, and so tends to lie above one at constant volume. It also includes any share of the spins and of the conduction electrons.", "A measured entropy includes any share of the spins and of the conduction electrons, and what expansion adds, which a value at a fixed volume leaves out.", "The starting structure is a measured one from the Crystallography Open Database, with 4 atoms in the primitive cell.", "A method without structure_from relaxed the crystal itself. Its time sums all of its runs on this crystal, with any search of magnetic orders. A method with structure_from starts from that ground state, whose runs its time leaves out, and so does one with relaxed_again_from, which then relaxes the crystal by its own method. Runs on elements and free atoms, which many crystals share, are mostly left out too. Machines differ, so like runs' times can differ severalfold. K-points are counted before symmetry."], "measured": [{"quantity": "heat capacity", "value": 15.05, "conditions": "at 300 K", "source": "quoted by Nath et al., arXiv:1603.06924, 2016"}, {"quantity": "standard entropy", "value": 10.1, "conditions": "at 298 K", "source": "quoted by the CRC Handbook of Chemistry and Physics, 2000"}], "calculated": {"learned potentials": [{"method": "PET-MAD", "program": "the learned potential PET-MAD", "relaxed_again_from": "r²SCAN", "calculation": "harmonic phonons in a learned potential", "qualified_as": {"heat capacity": "harmonic, at constant volume, on a structure that the potential relaxed and DFT didn't, at 298 K", "standard entropy": "harmonic, on a structure that the potential relaxed and DFT didn't, at 298 K"}, "values": {"heat capacity": 15.1, "standard entropy": 10.1}, "minus_measured": {"heat capacity": 0.0, "standard entropy": 0.0}, "vCPU_hours": 0.046, "longest_run": "phonopy, phonon dispersion from given force constants (4 atoms): 2 s on 4 vCPUs (Intel Xeon)"}, {"method": "PET-MAD, quasi-harmonic to first order, at constant pressure, on a structure that the potential relaxed and DFT didn't, at 300 K", "program": "the learned potential PET-MAD", "relaxed_again_from": "r²SCAN", "calculation": "quasi-harmonic phonons in a learned potential", "values": {"heat capacity": 15.4}, "minus_measured": {"heat capacity": 0.3}, "vCPU_hours": 0.13, "longest_run": "The learned potential PET-MAD, relaxation, and quasi-harmonic phonons in supercells (4-atom unit cell): 1.7 min on 4 vCPUs (AMD EPYC)"}, {"method": "PET-OMAD", "program": "the learned potential PET-OMAD", "relaxed_again_from": "r²SCAN", "calculation": "harmonic phonons in a learned potential", "qualified_as": {"heat capacity": "harmonic, at constant volume, on a structure that the potential relaxed and DFT didn't, at 298 K", "standard entropy": "harmonic, on a structure that the potential relaxed and DFT didn't, at 298 K"}, "values": {"heat capacity": 15.3, "standard entropy": 10.6}, "minus_measured": {"heat capacity": 0.2, "standard entropy": 0.5}, "vCPU_hours": 0.038, "longest_run": "phonopy, phonon spectrum and thermal properties from given force constants (4 atoms): 2 s on 4 vCPUs (Intel Xeon)"}, {"method": "PET-OMAD, quasi-harmonic to first order, at constant pressure, on a structure that the potential relaxed and DFT didn't, at 300 K", "program": "the learned potential PET-OMAD", "relaxed_again_from": "r²SCAN", "calculation": "quasi-harmonic phonons in a learned potential", "values": {"heat capacity": 15.6}, "minus_measured": {"heat capacity": 0.5}, "vCPU_hours": 0.073, "longest_run": "The learned potential PET-OMAD, relaxation, and quasi-harmonic phonons in supercells (4-atom unit cell): 52 s on 4 vCPUs (Intel Xeon)"}, {"method": "PET-OMat", "program": "the learned potential PET-OMat", "relaxed_again_from": "r²SCAN", "calculation": "harmonic phonons in a learned potential", "qualified_as": {"heat capacity": "harmonic, at constant volume, on a structure that the potential relaxed and DFT didn't, at 298 K", "standard entropy": "harmonic, on a structure that the potential relaxed and DFT didn't, at 298 K"}, "values": {"heat capacity": 15.4, "standard entropy": 10.6}, "minus_measured": {"heat capacity": 0.3, "standard entropy": 0.5}, "vCPU_hours": 0.037, "longest_run": "phonopy, phonon spectrum and thermal properties from given force constants (4 atoms): 2 s on 4 vCPUs (Intel Xeon)"}, {"method": "PET-OMat, quasi-harmonic to first order, at constant pressure, on a structure that the potential relaxed and DFT didn't, at 300 K", "program": "the learned potential PET-OMat", "relaxed_again_from": "r²SCAN", "calculation": "quasi-harmonic phonons in a learned potential", "values": {"heat capacity": 15.7}, "minus_measured": {"heat capacity": 0.6}, "vCPU_hours": 0.082, "longest_run": "The learned potential PET-OMat, relaxation, and quasi-harmonic phonons in supercells (4-atom unit cell): 58 s on 4 vCPUs (Intel Xeon)"}], "GGAs": [{"method": "PBEsol", "program": "dft", "relaxed_again_from": "r²SCAN", "calculation": "harmonic phonons", "qualified_as": {"heat capacity": "harmonic, at constant volume, at 298 K, on the crystal relaxed again in that", "standard entropy": "harmonic, at 298 K, on the crystal relaxed again in that"}, "values": {"heat capacity": 15.2, "standard entropy": 10.5}, "minus_measured": {"heat capacity": 0.1, "standard entropy": 0.4}, "vCPU_hours": 0.64, "longest_run": "PBEsol single point (16 atoms, 128 k-points): 24 s on 4 vCPUs (Intel Xeon)"}, {"method": "PBEsol, quasi-harmonic to first order, at constant pressure, with the electrons' part, if any, at 300 K, on the crystal relaxed again in that", "program": "The DFT code; the learned potential PET-OMAD; the learned potential PET-MAD; the learned potential PET-OMat", "relaxed_again_from": "r²SCAN", "calculation": "quasi-harmonic phonons", "notes": ["Learned potentials only chose its wavevectors and screened its stability."], "values": {"heat capacity": 15.5}, "minus_measured": {"heat capacity": 0.4}, "vCPU_hours": 1.4, "longest_run": "PBEsol single point (16 atoms, 60 k-points): 15 s on 4 vCPUs (Intel Xeon)"}], "meta-GGAs": [{"method": "r²SCAN", "program": "dft", "structure_from": "r²SCAN", "calculation": "harmonic phonons", "qualified_as": {"heat capacity": "harmonic, at constant volume, at 298 K", "standard entropy": "harmonic, at 298 K"}, "values": {"heat capacity": 14.8, "standard entropy": 9.86}, "minus_measured": {"heat capacity": -0.2, "standard entropy": -0.24}, "vCPU_hours": 1.3, "longest_run": "r²SCAN DFPT permittivity and Born charges with their ground state (4 atoms, 320 k-points, 384-point k-mesh for the field's response in a reduced basis): 17 s on 4 vCPUs (Intel Xeon)"}, {"method": "r²SCAN, quasi-harmonic to first order, at constant pressure, with the electrons' part, if any, at 300 K", "program": "The DFT code; the learned potential PET-OMAD; the learned potential PET-MAD; the learned potential PET-OMat", "structure_from": "r²SCAN", "calculation": "quasi-harmonic phonons", "notes": ["Learned potentials only chose its wavevectors and screened its stability."], "values": {"heat capacity": 15.1}, "minus_measured": {"heat capacity": 0.0}, "vCPU_hours": 3.7, "longest_run": "r²SCAN single point (16 atoms, 64 k-points): 41 s on 4 vCPUs (Intel Xeon)"}]}}